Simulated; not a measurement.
{"formula": "Al2O3", "space_group": "R-3c", "property": "formation and cohesive energy", "units": {"formation energy": "eV per atom", "cohesive energy": "eV per atom"}, "notes": ["A measured enthalpy of formation is usually for about 298 K, and from the elements in their standard states. It includes zero-point motion and the heat that the compound and its elements take up from 0 K, which a calculated formation energy leaves out.", "The measured volume is a single paper's, mostly at room temperature, and other papers' can differ from it by 1 or 2%.", "The starting structure is a measured one from the Crystallography Open Database, with 10 atoms in the primitive cell.", "A method without structure_from relaxed the crystal itself. Its time sums all of its runs on this crystal, with any search of magnetic orders. A method with structure_from starts from that ground state, whose runs its time leaves out, and so does one with relaxed_again_from, which then relaxes the crystal by its own method. Runs on elements and free atoms, which many crystals share, are mostly left out too. Machines differ, so like runs' times can differ severalfold. K-points are counted before symmetry."], "measured": [{"quantity": "enthalpy of formation", "value": -3.473, "conditions": "at 298.15 K, taken here to be of the form with space group R-3c", "source": "quoted by Jang et al., Nanoscale Research Letters, 2013"}, {"quantity": "cohesive energy", "value": 6.39, "conditions": "as an enthalpy, which we made from the first enthalpy of formation above and the elements' measured enthalpies of atomisation at 298 K", "source": "for the elements, Cox et al., CODATA Key Values for Thermodynamics, 1989", "remark": "Vibrations, and the free atoms' spin–orbit coupling, usually put such a value below the cohesive energy that is calculated without them, most of all with light or with heavy elements."}], "calculated": {"the local density approximation": [{"method": "LDA", "program": "our DFT code", "notes": ["Its PAW files were made for PBE, and in tests two programs' LDA formation energies typically differed by 0.01 eV per atom, and by 0.02 in oxides."], "values": {"formation energy": -3.422}, "minus_measured": {"formation energy": 0.051}, "volume_above_measured_percent": -2.0, "vCPU_hours": 0.031, "longest_run": "Our DFT code, LDA relaxation (10 atoms, 5×5×5 k-mesh, 5 steps): 14 s on 4 vCPUs (Intel Xeon)"}], "GGAs": [{"method": "BLYP", "program": "our DFT code", "values": {"formation energy": -3.172}, "minus_measured": {"formation energy": 0.301}, "volume_above_measured_percent": 4.9, "vCPU_hours": 0.021, "longest_run": "Our DFT code, BLYP relaxation (10 atoms, 100 k-points, 7 steps): 6 s on 4 vCPUs (Intel Xeon)"}, {"method": "PBE", "program": "VASP 6.6.1", "values": {"formation energy": -2.982}, "minus_measured": {"formation energy": 0.491}, "volume_above_measured_percent": 3.1}, {"method": "PBE", "program": "our DFT code", "values": {"formation energy": -2.978}, "minus_measured": {"formation energy": 0.495}, "volume_above_measured_percent": 3.2, "vCPU_hours": 0.022, "longest_run": "Our DFT code, PBE single point with band energies (10 atoms, 100 k-points, bands at 101 k-points): 8 s on 4 vCPUs (Intel Xeon)"}, {"method": "PBEsol", "program": "our DFT code", "values": {"formation energy": -3.095}, "minus_measured": {"formation energy": 0.378}, "volume_above_measured_percent": 0.9, "vCPU_hours": 0.017, "longest_run": "Our DFT code, PBEsol relaxation (10 atoms, 100 k-points, 6 steps): 5 s on 4 vCPUs (Intel Xeon)"}, {"method": "PBEsol", "program": "VASP 6.6.1", "values": {"formation energy": -3.106}, "minus_measured": {"formation energy": 0.367}, "volume_above_measured_percent": 0.9}, {"method": "revPBE", "program": "our DFT code", "values": {"formation energy": -2.8}, "minus_measured": {"formation energy": 0.673}, "volume_above_measured_percent": 4.9, "vCPU_hours": 0.024, "longest_run": "Our DFT code, revPBE single point with band energies (10 atoms, 100 k-points, bands at 101 k-points): 7 s on 4 vCPUs (Intel Xeon)"}, {"method": "RPBE", "program": "our DFT code", "values": {"formation energy": -2.777}, "minus_measured": {"formation energy": 0.696}, "volume_above_measured_percent": 5.5, "vCPU_hours": 0.027, "longest_run": "Our DFT code, RPBE single point (10 atoms, 100 k-points, spin-polarised): 9 s on 4 vCPUs (Intel Xeon)"}], "GGAs with dispersion forces": [{"method": "BEEF-vdW", "program": "VASP 6.6.1", "values": {"formation energy": -3.021}, "minus_measured": {"formation energy": 0.452}, "volume_above_measured_percent": 3.4}, {"method": "optB86b-vdW", "program": "VASP 6.6.1", "values": {"formation energy": -3.232}, "minus_measured": {"formation energy": 0.241}, "volume_above_measured_percent": 1.9}, {"method": "optB88-vdW", "program": "VASP 6.6.1", "values": {"formation energy": -3.341}, "minus_measured": {"formation energy": 0.132}, "volume_above_measured_percent": 2.3}, {"method": "PBE+D3", "program": "our DFT code", "values": {"formation energy": -3.07}, "minus_measured": {"formation energy": 0.403}, "volume_above_measured_percent": 1.3, "vCPU_hours": 0.021, "longest_run": "Our DFT code, PBE+D3 relaxation (10 atoms, 100 k-points, 5 steps): 7 s on 4 vCPUs (Intel Xeon)"}, {"method": "rev-vdW-DF2", "program": "VASP 6.6.1", "values": {"formation energy": -3.223}, "minus_measured": {"formation energy": 0.25}, "volume_above_measured_percent": 2.0}, {"method": "revPBE+D3", "program": "our DFT code", "values": {"formation energy": -2.984}, "minus_measured": {"formation energy": 0.489}, "volume_above_measured_percent": 1.1, "vCPU_hours": 0.026, "longest_run": "Our DFT code, revPBE+D3 single point with band energies (10 atoms, 100 k-points, bands at 101 k-points): 8 s on 4 vCPUs (Intel Xeon)"}, {"method": "rVV10", "program": "VASP 6.6.1", "values": {"formation energy": -3.2}, "minus_measured": {"formation energy": 0.273}, "volume_above_measured_percent": 4.1}, {"method": "vdW-DF-cx", "program": "VASP 6.6.1", "values": {"formation energy": -3.179}, "minus_measured": {"formation energy": 0.294}, "volume_above_measured_percent": 1.6}, {"method": "vdW-DF2", "program": "VASP 6.6.1", "values": {"formation energy": -3.35}, "minus_measured": {"formation energy": 0.123}, "volume_above_measured_percent": 6.3}, {"method": "vdW-DF3-opt2", "program": "VASP 6.6.1", "values": {"formation energy": -3.261}, "minus_measured": {"formation energy": 0.212}, "volume_above_measured_percent": 1.6}], "meta-GGAs": [{"method": "LAK", "program": "VASP 6.6.1", "values": {"formation energy": -3.269}, "minus_measured": {"formation energy": 0.204}, "volume_above_measured_percent": 0.8}, {"method": "MS2", "program": "VASP 6.6.1", "values": {"formation energy": -3.158}, "minus_measured": {"formation energy": 0.315}, "volume_above_measured_percent": -0.2}, {"method": "revTPSS", "program": "VASP 6.6.1", "notes": ["In our tests this functional took one or more elements, which it isn't run on, to energies that seem too low by over 0.1 eV per atom. A compound could do the same."], "values": {"formation energy": -3.094}, "minus_measured": {"formation energy": 0.379}, "volume_above_measured_percent": 1.5}, {"method": "r²SCAN", "program": "our DFT code", "values": {"formation energy": -3.308, "cohesive energy": 6.45}, "minus_measured": {"formation energy": 0.165, "cohesive energy": 0.06}, "volume_above_measured_percent": 0.1, "vCPU_hours": 0.038, "longest_run": "Our DFT code, r²SCAN relaxation (10 atoms, 100 k-points, 5 steps): 18 s on 4 vCPUs (Intel Xeon)"}, {"method": "r²SCAN", "program": "VASP 6.6.1", "values": {"formation energy": -3.326, "cohesive energy": 6.45}, "minus_measured": {"formation energy": 0.147, "cohesive energy": 0.06}, "volume_above_measured_percent": -0.1}, {"method": "r²SCAN", "program": "ABINIT 10.8.3", "notes": ["With this program's PAW files, the formation energies of some oxides, nitrides and fluorides lay 0.04 to 0.07 eV per atom from another program's in tests."], "values": {"formation energy": -3.289}, "minus_measured": {"formation energy": 0.184}, "volume_above_measured_percent": 0.3}, {"method": "r²SCAN+D3", "program": "our DFT code", "values": {"formation energy": -3.354}, "minus_measured": {"formation energy": 0.119}, "volume_above_measured_percent": -0.8, "vCPU_hours": 0.043, "longest_run": "Our DFT code, r²SCAN+D3 single point (10 atoms, 100 k-points, spin-polarised): 17 s on 4 vCPUs (Intel Xeon)"}, {"method": "r²SCAN+D4", "program": "our DFT code", "values": {"formation energy": -3.362}, "minus_measured": {"formation energy": 0.111}, "volume_above_measured_percent": -0.6, "vCPU_hours": 0.051, "longest_run": "Our DFT code, r²SCAN+D4 single point (10 atoms, 100 k-points, spin-polarised): 18 s on 4 vCPUs (Intel Xeon)"}, {"method": "r²SCAN+rVV10", "program": "our DFT code", "values": {"formation energy": -3.369, "cohesive energy": 6.58}, "minus_measured": {"formation energy": 0.104, "cohesive energy": 0.19}, "volume_above_measured_percent": -0.4, "vCPU_hours": 0.11, "longest_run": "Our DFT code, r²SCAN+rVV10 relaxation (10 atoms, 100 k-points, 5 steps): 38 s on 4 vCPUs (Intel Xeon)"}, {"method": "SCAN", "program": "VASP 6.6.1", "values": {"formation energy": -3.365}, "minus_measured": {"formation energy": 0.108}, "volume_above_measured_percent": -0.6}], "hybrid functionals": [{"method": "B3LYP", "program": "our DFT code", "values": {"formation energy": -3.365}, "minus_measured": {"formation energy": 0.108}, "volume_above_measured_percent": 1.4, "vCPU_hours": 0.23, "longest_run": "Our DFT code, B3LYP relaxation (10 atoms, 50 k-points, 6 steps): 25 s on 16 vCPUs (Intel Xeon)"}, {"method": "HSE06", "program": "our DFT code", "values": {"formation energy": -3.153}, "minus_measured": {"formation energy": 0.32}, "volume_above_measured_percent": -0.3, "vCPU_hours": 0.31, "longest_run": "Our DFT code, HSE06 relaxation (10 atoms, 50 k-points, 4 steps): 47 s on 16 vCPUs (Intel Xeon)"}, {"method": "HSE06", "program": "VASP 6.6.1", "values": {"formation energy": -3.144}, "minus_measured": {"formation energy": 0.329}, "volume_above_measured_percent": -0.3}, {"method": "HSE06+D3", "program": "our DFT code", "values": {"formation energy": -3.238}, "minus_measured": {"formation energy": 0.235}, "volume_above_measured_percent": -2.3, "vCPU_hours": 0.34, "longest_run": "Our DFT code, r²SCAN+rVV10 relaxation (10 atoms, 100 k-points, 5 steps): 38 s on 4 vCPUs (Intel Xeon)"}, {"method": "HSEsol", "program": "our DFT code", "values": {"formation energy": -3.265}, "minus_measured": {"formation energy": 0.208}, "volume_above_measured_percent": -1.8, "vCPU_hours": 0.65, "longest_run": "Our DFT code, HSEsol relaxation (10 atoms, 50 k-points, 6 steps): 1.8 min on 16 vCPUs (Intel Xeon)"}, {"method": "PBE0", "program": "our DFT code", "values": {"formation energy": -3.171}, "minus_measured": {"formation energy": 0.302}, "volume_above_measured_percent": -0.3, "vCPU_hours": 0.33, "longest_run": "Our DFT code, PBE0 relaxation (10 atoms, 50 k-points, 4 steps): 55 s on 16 vCPUs (Intel Xeon)"}, {"method": "r²SCAN0", "program": "our DFT code", "values": {"formation energy": -3.392}, "minus_measured": {"formation energy": 0.081}, "volume_above_measured_percent": -1.9, "vCPU_hours": 0.2, "longest_run": "Our DFT code, r²SCAN0 relaxation (10 atoms, 50 k-points, 5 steps): 21 s on 16 vCPUs (Intel Xeon)"}, {"method": "r²SCANh", "program": "our DFT code", "values": {"formation energy": -3.343}, "minus_measured": {"formation energy": 0.13}, "volume_above_measured_percent": -0.8, "vCPU_hours": 0.37, "longest_run": "Our DFT code, r²SCANh single point with band energies (10 atoms, 4×4×4 k-mesh, bands at 1 k-point): 46 s on 16 vCPUs (Intel Xeon)"}]}, "without_a_value": [{"methods": ["AM05 in VASP"], "why": "It ran, and gave no value of this that we count. Its report says: Elemental O couldn't be calculated in AM05, so there is no formation energy."}, {"methods": ["r²SCAN-L in VASP"], "why": "Our set-up doesn't run it."}, {"methods": ["OFR2 in VASP"], "why": "Our set-up doesn't run it."}]}